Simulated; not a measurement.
{"formula": "ZnFe2O4", "space_group": "Fd-3m", "property": "cell", "units": {"volume": "Å³ per atom", "a": "Å"}, "notes": ["The measured volume is a single paper's, mostly at room temperature, and other papers' can differ from it by 1 or 2%.", "A calculated cell leaves out zero-point and thermal expansion, unless its method names them.", "The starting structure is a measured one from the Crystallography Open Database, with 14 atoms in the primitive cell.", "The ground states with a U are in PBE+U (U = 3.5 eV on Fe) and r²SCAN+U (U = 2.5 eV on Fe).", "Each ground state has the lowest of a few collinear magnetic orders, which needn't be the real crystal's.", "A method without structure_from relaxed the crystal itself. Its time sums all of its runs on this crystal, with any search of magnetic orders. A method with structure_from starts from that ground state, whose runs its time leaves out, and so does one with relaxed_again_from, which then relaxes the crystal by its own method. Runs on elements and free atoms, which many crystals share, are mostly left out too. Machines differ, so like runs' times can differ severalfold. K-points are counted before symmetry."], "measured": [{"quantity": "volume", "value": 10.74, "conditions": "at an unlisted temperature", "source": "Levy et al., Physics and Chemistry of Minerals, 2000; COD 9006893"}, {"quantity": "a", "value": 8.441, "conditions": "at an unlisted temperature", "source": "Levy et al., Physics and Chemistry of Minerals, 2000; COD 9006893"}], "calculated": {"learned potentials": [{"method": "PET-OMATPES (a learned potential that was trained on r²SCAN), at its own relaxed structure and not DFT's", "program": "UPET 0.3.1; MACE 0.3.16; ASE 3.30", "calculation": "a look by learned potentials", "values": {"volume": 10.72}, "minus_measured": {"volume": -0.02}, "vCPU_hours": 0.45, "longest_run": "The learned potentials MACE-MPA-0, PET-MAD, PET-OMat and PET-OMATPES, relaxation in each (70 atoms): 77 s on 4 vCPUs (AMD EPYC)"}], "GGAs": [{"method": "AM05", "program": "VASP 6.6.1", "notes": ["The ground state's runs didn't search the filling of the open d or f shell, so a state of lower energy, perhaps with a gap, may have been missed."], "values": {"volume": 9.39, "a": 8.07}, "minus_measured": {"volume": -1.35, "a": -0.371}, "volume_above_measured_percent": -12.6, "magnetic_order": "ferromagnetic"}, {"method": "PBEsol", "program": "VASP 6.6.1", "notes": ["The ground state's runs didn't search the filling of the open d or f shell, so a state of lower energy, perhaps with a gap, may have been missed."], "values": {"volume": 9.39, "a": 8.071}, "minus_measured": {"volume": -1.35, "a": -0.37}, "volume_above_measured_percent": -12.6, "magnetic_order": "ferromagnetic"}, {"method": "revPBE", "program": "our DFT code", "values": {"volume": 11.22, "a": 8.564}, "minus_measured": {"volume": 0.48, "a": 0.123}, "volume_above_measured_percent": 4.4, "magnetic_order": "antiferromagnetic", "vCPU_hours": 4.8, "longest_run": "Our DFT code, revPBE relaxation (28 atoms, 108 k-points, spin-polarised, 9 steps): 7.2 min on 16 vCPUs (Intel Xeon)"}, {"method": "RPBE", "program": "our DFT code", "values": {"volume": 11.32, "a": 8.59}, "minus_measured": {"volume": 0.58, "a": 0.149}, "volume_above_measured_percent": 5.4, "magnetic_order": "antiferromagnetic", "vCPU_hours": 2.9, "longest_run": "Our DFT code, RPBE single point with band energies (28 atoms, 108 k-points, bands at 66 k-points, spin-polarised): 4.0 min on 16 vCPUs (Intel Xeon)"}], "GGAs with dispersion forces": [{"method": "BEEF-vdW", "program": "VASP 6.6.1", "values": {"volume": 11.15, "a": 8.547}, "minus_measured": {"volume": 0.41, "a": 0.106}, "volume_above_measured_percent": 3.8, "magnetic_order": "antiferromagnetic"}], "meta-GGAs": [{"method": "LAK", "program": "VASP 6.6.1", "values": {"volume": 11.01, "a": 8.512}, "minus_measured": {"volume": 0.27, "a": 0.071}, "volume_above_measured_percent": 2.5, "magnetic_order": "antiferromagnetic"}, {"method": "r²SCAN", "program": "our DFT code", "values": {"volume": 10.67, "a": 8.423}, "minus_measured": {"volume": -0.07, "a": -0.018}, "volume_above_measured_percent": -0.6, "magnetic_order": "antiferromagnetic", "vCPU_hours": 2.8, "longest_run": "Our DFT code, r²SCAN single point with band energies (28 atoms, 150 k-points, bands at 64 k-points, spin-polarised): 3.6 min on 16 vCPUs (Intel Xeon)"}, {"method": "r²SCAN", "program": "VASP 6.6.1", "values": {"volume": 10.67, "a": 8.423}, "minus_measured": {"volume": -0.07, "a": -0.018}, "volume_above_measured_percent": -0.6, "magnetic_order": "antiferromagnetic"}, {"method": "r²SCAN", "program": "ABINIT 10.8.3", "values": {"volume": 10.69, "a": 8.428}, "minus_measured": {"volume": -0.05, "a": -0.013}, "volume_above_measured_percent": -0.4, "magnetic_order": "antiferromagnetic"}, {"method": "r²SCAN+D3", "program": "our DFT code", "values": {"volume": 10.6, "a": 8.403}, "minus_measured": {"volume": -0.14, "a": -0.038}, "volume_above_measured_percent": -1.3, "magnetic_order": "antiferromagnetic", "vCPU_hours": 2.0, "longest_run": "Our DFT code, r²SCAN+D3 relaxation (14 atoms, 5×5×5 k-mesh, spin-polarised, 5 steps): 2.6 min on 4 vCPUs (Intel Xeon)"}, {"method": "r²SCAN+D4", "program": "our DFT code", "values": {"volume": 10.84, "a": 8.468}, "minus_measured": {"volume": 0.1, "a": 0.027}, "volume_above_measured_percent": 1.0, "magnetic_order": "antiferromagnetic", "vCPU_hours": 3.6, "longest_run": "Our DFT code, r²SCAN+D4 relaxation (28 atoms, 36 k-points, spin-polarised, 16 steps): 6.6 min on 16 vCPUs (Intel Xeon)"}, {"method": "r²SCAN+rVV10", "program": "our DFT code", "values": {"volume": 10.58, "a": 8.4}, "minus_measured": {"volume": -0.16, "a": -0.041}, "volume_above_measured_percent": -1.5, "magnetic_order": "antiferromagnetic", "vCPU_hours": 2.9, "longest_run": "Our DFT code, r²SCAN+rVV10 relaxation (28 atoms, 36 k-points, spin-polarised, 6 steps): 2.5 min on 16 vCPUs (Intel Xeon)"}], "functionals with a Hubbard U": [{"method": "PBE+U", "program": "our DFT code", "values": {"volume": 11.15, "a": 8.548}, "minus_measured": {"volume": 0.41, "a": 0.107}, "volume_above_measured_percent": 3.9, "magnetic_order": "antiferromagnetic", "vCPU_hours": 2.2, "longest_run": "Our DFT code, PBE+U single point (28 atoms, 108 k-points, spin-polarised): 2.9 min on 4 vCPUs (Intel Xeon)"}, {"method": "r²SCAN+U", "program": "our DFT code", "values": {"volume": 10.77, "a": 8.449}, "minus_measured": {"volume": 0.03, "a": 0.008}, "volume_above_measured_percent": 0.3, "magnetic_order": "antiferromagnetic", "vCPU_hours": 2.2, "longest_run": "Our DFT code, r²SCAN+U single point (28 atoms, 216 k-points, spin-polarised): 2.3 min on 16 vCPUs (Intel Xeon)"}, {"method": "r²SCAN+U, at 300 K with vibrations", "program": "Our DFT code; the learned potential PET-OMat", "structure_from": "r²SCAN+U", "calculation": "quasi-harmonic phonons", "magnetic_order_of_its_ground_state": "antiferromagnetic", "notes": ["Learned potentials only chose its wavevectors and screened its stability."], "values": {"volume": 10.88}, "details": {"volume": "and 10.77 without them"}, "minus_measured": {"volume": 0.14}, "vCPU_hours": 13, "longest_run": "Our DFT code, r²SCAN+U single point (28 atoms, 72 k-points, spin-polarised): 5.0 min on 16 vCPUs (Intel Xeon)"}], "hybrid functionals": [{"method": "B3LYP", "program": "our DFT code", "values": {"volume": 11.02, "a": 8.513}, "minus_measured": {"volume": 0.28, "a": 0.072}, "volume_above_measured_percent": 2.6, "magnetic_order": "antiferromagnetic", "vCPU_hours": 28, "longest_run": "Our DFT code, B3LYP relaxation (28 atoms, 32 k-points, spin-polarised, 5 steps): 22 min on 16 vCPUs (Intel Xeon)"}, {"method": "HSEsol", "program": "our DFT code", "values": {"volume": 10.46, "a": 8.366}, "minus_measured": {"volume": -0.28, "a": -0.075}, "volume_above_measured_percent": -2.7, "magnetic_order": "antiferromagnetic", "vCPU_hours": 30, "longest_run": "Our DFT code, HSEsol relaxation (28 atoms, 32 k-points, spin-polarised, 4 steps): 29 min on 16 vCPUs (Intel Xeon)"}, {"method": "r²SCAN0", "program": "our DFT code", "values": {"volume": 10.56, "a": 8.394}, "minus_measured": {"volume": -0.18, "a": -0.047}, "volume_above_measured_percent": -1.7, "magnetic_order": "ferromagnetic", "vCPU_hours": 10, "longest_run": "Our DFT code, r²SCAN0 relaxation (28 atoms, 32 k-points, spin-polarised, 5 steps): 14 min on 16 vCPUs (Intel Xeon)"}, {"method": "r²SCANh", "program": "our DFT code", "values": {"volume": 10.63, "a": 8.413}, "minus_measured": {"volume": -0.11, "a": -0.028}, "volume_above_measured_percent": -1.0, "magnetic_order": "antiferromagnetic", "vCPU_hours": 25, "longest_run": "Our DFT code, r²SCANh relaxation (28 atoms, 32 k-points, spin-polarised, 4 steps): 24 min on 16 vCPUs (Intel Xeon)"}]}, "without_a_value": [{"methods": ["SCAN in VASP"], "why": "Our set-up doesn't run it."}, {"methods": ["r²SCAN-L in VASP"], "why": "Our set-up doesn't run it."}, {"methods": ["OFR2 in VASP"], "why": "Our set-up doesn't run it."}, {"methods": ["AFQMC on the volume"], "why": "Our set-up doesn't run it: As it's set up here, AFQMC walks closed shells at one k-point, so it takes only an insulator without moments, and this crystal isn't one."}]}